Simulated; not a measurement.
{"formula": "Nd2Ti2O7", "space_group": "P2_1", "property": "cell", "units": {"volume": "Å³ per atom", "a": "Å", "b": "Å", "c": "Å", "β": "degrees"}, "notes": ["The measured volume is a single paper's, mostly at room temperature, and other papers' can differ from it by 1 or 2%.", "A calculated cell leaves out zero-point and thermal expansion, unless its method names them.", "The starting structure is a measured one from the Crystallography Open Database, with 44 atoms in the primitive cell.", "Our PAW files hold the 4f electrons of Nd in the core, as those of a trivalent ion, so its 4f moments and levels are left out unless a method treats that shell by name.", "The measured cell has been carried to the calculated one's setting, which needn't be its paper's.", "A method without structure_from relaxed the crystal itself. Its time sums all of its runs on this crystal, with any search of magnetic orders. A method with structure_from starts from that ground state, whose runs its time leaves out, and so does one with relaxed_again_from, which then relaxes the crystal by its own method. Runs on elements and free atoms, which many crystals share, are mostly left out too. Machines differ, so like runs' times can differ severalfold. K-points are counted before symmetry."], "measured": [{"quantity": "volume", "value": 12.26, "conditions": "at 293 K", "source": "Ishizawa et al., Acta Crystallographica E, 2013; COD 2237725"}, {"quantity": "a", "value": 7.675, "conditions": "at 293 K", "source": "Ishizawa et al., Acta Crystallographica E, 2013; COD 2237725"}, {"quantity": "b", "value": 5.464, "conditions": "at 293 K", "source": "Ishizawa et al., Acta Crystallographica E, 2013; COD 2237725"}, {"quantity": "c", "value": 13.002, "conditions": "at 293 K", "source": "Ishizawa et al., Acta Crystallographica E, 2013; COD 2237725"}, {"quantity": "β", "value": 98.52, "conditions": "at 293 K", "source": "Ishizawa et al., Acta Crystallographica E, 2013; COD 2237725"}], "calculated": {"the local density approximation": [{"method": "LDA", "program": "dft", "values": {"volume": 11.86, "a": 7.583, "b": 5.402, "c": 12.883, "β": 98.54}, "minus_measured": {"volume": -0.4, "a": -0.092, "b": -0.062, "c": -0.119, "β": 0.02}, "volume_above_measured_percent": -3.2, "vCPU_hours": 1.1, "longest_run": "LDA relaxation (44 atoms, 18 k-points, 10 steps): 2.1 min on 16 vCPUs (Intel Xeon)"}], "GGAs": [{"method": "BLYP", "program": "dft", "values": {"volume": 13.21, "a": 7.729, "b": 5.601, "c": 13.569, "β": 98.33}, "minus_measured": {"volume": 0.95, "a": 0.054, "b": 0.137, "c": 0.567, "β": -0.19}, "volume_above_measured_percent": 7.8, "vCPU_hours": 1.7, "longest_run": "BLYP relaxation (44 atoms, 18 k-points, 15 steps): 3.1 min on 16 vCPUs (Intel Xeon)"}, {"method": "PBE", "program": "dft", "values": {"volume": 12.71, "a": 7.693, "b": 5.527, "c": 13.299, "β": 98.42}, "minus_measured": {"volume": 0.45, "a": 0.018, "b": 0.063, "c": 0.297, "β": -0.1}, "volume_above_measured_percent": 3.7, "vCPU_hours": 1.4, "longest_run": "PBE relaxation (44 atoms, 18 k-points, 10 steps): 2.6 min on 16 vCPUs (Intel Xeon)"}, {"method": "PBEsol", "program": "dft", "values": {"volume": 12.21, "a": 7.636, "b": 5.452, "c": 13.046, "β": 98.5}, "minus_measured": {"volume": -0.05, "a": -0.039, "b": -0.012, "c": 0.044, "β": -0.02}, "volume_above_measured_percent": -0.4, "vCPU_hours": 1.0, "longest_run": "PBEsol relaxation (44 atoms, 18 k-points, 11 steps): 84 s on 16 vCPUs (AMD EPYC)"}, {"method": "revPBE", "program": "dft", "values": {"volume": 13.03, "a": 7.713, "b": 5.571, "c": 13.481, "β": 98.34}, "minus_measured": {"volume": 0.77, "a": 0.038, "b": 0.107, "c": 0.479, "β": -0.18}, "volume_above_measured_percent": 6.3, "vCPU_hours": 1.1, "longest_run": "revPBE relaxation (44 atoms, 18 k-points, 12 steps): 96 s on 16 vCPUs (AMD EPYC)"}, {"method": "RPBE", "program": "dft", "values": {"volume": 13.15, "a": 7.719, "b": 5.59, "c": 13.556, "β": 98.31}, "minus_measured": {"volume": 0.89, "a": 0.044, "b": 0.126, "c": 0.554, "β": -0.21}, "volume_above_measured_percent": 7.3, "vCPU_hours": 1.1, "longest_run": "RPBE relaxation (44 atoms, 18 k-points, 12 steps): 1.7 min on 16 vCPUs (AMD EPYC)"}], "GGAs with dispersion forces": [{"method": "PBE+D3", "program": "dft", "values": {"volume": 12.41, "a": 7.669, "b": 5.488, "c": 13.121, "β": 98.5}, "minus_measured": {"volume": 0.15, "a": -0.006, "b": 0.024, "c": 0.119, "β": -0.02}, "volume_above_measured_percent": 1.3, "vCPU_hours": 1.0, "longest_run": "PBE+D3 single point with band energies (44 atoms, 18 k-points, bands at 71 k-points): 99 s on 16 vCPUs (Intel Xeon)"}, {"method": "revPBE+D3", "program": "dft", "values": {"volume": 12.41, "a": 7.671, "b": 5.49, "c": 13.115, "β": 98.51}, "minus_measured": {"volume": 0.15, "a": -0.004, "b": 0.026, "c": 0.113, "β": -0.01}, "volume_above_measured_percent": 1.3, "vCPU_hours": 1.4, "longest_run": "revPBE+D3 relaxation (44 atoms, 18 k-points, 13 steps): 2.0 min on 16 vCPUs (AMD EPYC)"}], "meta-GGAs": [{"method": "r²SCAN", "program": "dft", "values": {"volume": 12.4, "a": 7.671, "b": 5.488, "c": 13.108, "β": 98.49}, "minus_measured": {"volume": 0.14, "a": -0.004, "b": 0.024, "c": 0.106, "β": -0.03}, "volume_above_measured_percent": 1.2, "vCPU_hours": 1.1, "longest_run": "r²SCAN single point (44 atoms, 80 k-points): 97 s on 16 vCPUs (Intel Xeon)"}, {"method": "r²SCAN+D3", "program": "dft", "values": {"volume": 12.28, "a": 7.659, "b": 5.47, "c": 13.038, "β": 98.52}, "minus_measured": {"volume": 0.02, "a": -0.016, "b": 0.006, "c": 0.036, "β": 0.0}, "volume_above_measured_percent": 0.2, "vCPU_hours": 0.91, "longest_run": "r²SCAN+D3 single point with band energies (44 atoms, 18 k-points, bands at 71 k-points): 1.9 min on 16 vCPUs (Intel Xeon)"}, {"method": "r²SCAN+D4", "program": "dft", "values": {"volume": 12.31, "a": 7.66, "b": 5.476, "c": 13.061, "β": 98.51}, "minus_measured": {"volume": 0.05, "a": -0.015, "b": 0.012, "c": 0.059, "β": -0.01}, "volume_above_measured_percent": 0.5, "vCPU_hours": 0.61, "longest_run": "r²SCAN+D4 single point with band energies (44 atoms, 18 k-points, bands at 71 k-points): 43 s on 16 vCPUs (AMD EPYC)"}, {"method": "r²SCAN+rVV10", "program": "dft", "values": {"volume": 12.28, "a": 7.663, "b": 5.472, "c": 13.03, "β": 98.53}, "minus_measured": {"volume": 0.02, "a": -0.012, "b": 0.008, "c": 0.028, "β": 0.01}, "volume_above_measured_percent": 0.2, "vCPU_hours": 0.6, "longest_run": "r²SCAN+rVV10 single point with band energies (44 atoms, 18 k-points, bands at 71 k-points): 35 s on 16 vCPUs (AMD EPYC)"}], "hybrid functionals": [{"method": "B3LYP", "program": "dft", "values": {"volume": 12.76, "a": 7.678, "b": 5.544, "c": 13.333, "β": 98.38}, "minus_measured": {"volume": 0.5, "a": 0.003, "b": 0.08, "c": 0.331, "β": -0.14}, "volume_above_measured_percent": 4.1, "vCPU_hours": 7.9, "longest_run": "B3LYP relaxation (44 atoms, 9 k-points, 10 steps): 20 min on 16 vCPUs (AMD EPYC)"}, {"method": "HSE06", "program": "dft", "values": {"volume": 12.33, "a": 7.64, "b": 5.473, "c": 13.118, "β": 98.44}, "minus_measured": {"volume": 0.07, "a": -0.035, "b": 0.009, "c": 0.116, "β": -0.08}, "volume_above_measured_percent": 0.6, "vCPU_hours": 6.7, "longest_run": "HSE06 relaxation (44 atoms, 9 k-points, 9 steps): 18 min on 16 vCPUs (AMD EPYC)"}, {"method": "HSE06+D3", "program": "dft", "values": {"volume": 11.99, "a": 7.605, "b": 5.427, "c": 12.927, "β": 98.52}, "minus_measured": {"volume": -0.27, "a": -0.07, "b": -0.037, "c": -0.075, "β": 0.0}, "volume_above_measured_percent": -2.1, "vCPU_hours": 5.4, "longest_run": "HSE06+D3 relaxation (44 atoms, 9 k-points, 7 steps): 13 min on 16 vCPUs (AMD EPYC)"}, {"method": "HSEsol", "program": "dft", "values": {"volume": 12.02, "a": 7.6, "b": 5.427, "c": 12.961, "β": 98.5}, "minus_measured": {"volume": -0.24, "a": -0.075, "b": -0.037, "c": -0.041, "β": -0.02}, "volume_above_measured_percent": -2.0, "vCPU_hours": 6.0, "longest_run": "HSEsol relaxation (44 atoms, 9 k-points, 8 steps): 16 min on 16 vCPUs (AMD EPYC)"}, {"method": "PBE0", "program": "dft", "values": {"volume": 12.33, "a": 7.643, "b": 5.475, "c": 13.105, "β": 98.45}, "minus_measured": {"volume": 0.07, "a": -0.032, "b": 0.011, "c": 0.103, "β": -0.07}, "volume_above_measured_percent": 0.6, "vCPU_hours": 9.8, "longest_run": "PBE0 relaxation (44 atoms, 9 k-points, 8 steps): 27 min on 16 vCPUs (Intel Xeon)"}, {"method": "r²SCAN0", "program": "dft", "values": {"volume": 12.2, "a": 7.634, "b": 5.459, "c": 13.019, "β": 98.49}, "minus_measured": {"volume": -0.06, "a": -0.041, "b": -0.005, "c": 0.017, "β": -0.03}, "volume_above_measured_percent": -0.5, "vCPU_hours": 11, "longest_run": "r²SCAN0 relaxation (44 atoms, 9 k-points, 10 steps): 33 min on 16 vCPUs (Intel Xeon)"}, {"method": "r²SCANh", "program": "dft", "values": {"volume": 12.32, "a": 7.655, "b": 5.477, "c": 13.075, "β": 98.49}, "minus_measured": {"volume": 0.06, "a": -0.02, "b": 0.013, "c": 0.073, "β": -0.03}, "volume_above_measured_percent": 0.5, "vCPU_hours": 6.5, "longest_run": "r²SCANh relaxation (44 atoms, 9 k-points, 6 steps): 17 min on 16 vCPUs (AMD EPYC)"}]}}